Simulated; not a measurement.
{"formula": "NaSb", "space_group": "P2_1/c", "property": "cell", "units": {"volume": "Å³ per atom", "a": "Å", "b": "Å", "c": "Å", "β": "degrees"}, "notes": ["The measured volume is a single paper's, mostly at room temperature, and other papers' can differ from it by 1 or 2%.", "A calculated cell leaves out zero-point and thermal expansion, unless its method names them.", "The starting structure is a measured one from the Crystallography Open Database, with 16 atoms in the primitive cell.", "The measured cell has been carried to the calculated one's setting, which needn't be its paper's.", "A method without structure_from relaxed the crystal itself. Its time sums all of its runs on this crystal, with any search of magnetic orders. A method with structure_from starts from that ground state, whose runs its time leaves out, and so does one with relaxed_again_from, which then relaxes the crystal by its own method. Runs on elements and free atoms, which many crystals share, are mostly left out too. Machines differ, so like runs' times can differ severalfold. K-points are counted before symmetry."], "measured": [{"quantity": "volume", "value": 29.8, "conditions": "at an unlisted temperature", "source": "Wyckoff, Crystal Structures, volume 1, 1963; COD 9008950"}, {"quantity": "a", "value": 6.8, "conditions": "at an unlisted temperature", "source": "Wyckoff, Crystal Structures, volume 1, 1963; COD 9008950"}, {"quantity": "b", "value": 6.34, "conditions": "at an unlisted temperature", "source": "Wyckoff, Crystal Structures, volume 1, 1963; COD 9008950"}, {"quantity": "c", "value": 12.48, "conditions": "at an unlisted temperature", "source": "Wyckoff, Crystal Structures, volume 1, 1963; COD 9008950"}, {"quantity": "β", "value": 117.6, "conditions": "at an unlisted temperature", "source": "Wyckoff, Crystal Structures, volume 1, 1963; COD 9008950"}], "calculated": {"the local density approximation": [{"method": "LDA", "program": "our DFT code", "values": {"volume": 27.64, "a": 6.605, "b": 6.209, "c": 12.152, "β": 117.47}, "minus_measured": {"volume": -2.16, "a": -0.195, "b": -0.131, "c": -0.328, "β": -0.13}, "volume_above_measured_percent": -7.3, "vCPU_hours": 0.36, "longest_run": "Our DFT code, LDA single point (16 atoms, 24 k-points, spin-polarised): 40 s on 4 vCPUs (AMD EPYC)"}], "GGAs": [{"method": "AM05", "program": "VASP 6.6.1", "values": {"volume": 29.68, "a": 6.756, "b": 6.359, "c": 12.446, "β": 117.36}, "minus_measured": {"volume": -0.12, "a": -0.044, "b": 0.019, "c": -0.034, "β": -0.24}, "volume_above_measured_percent": -0.4}, {"method": "BLYP", "program": "our DFT code", "values": {"volume": 32.42, "a": 6.967, "b": 6.475, "c": 12.971, "β": 117.58}, "minus_measured": {"volume": 2.62, "a": 0.167, "b": 0.135, "c": 0.491, "β": -0.02}, "volume_above_measured_percent": 8.8, "vCPU_hours": 0.45, "longest_run": "Our DFT code, BLYP single point (16 atoms, 24 k-points, spin-polarised): 39 s on 4 vCPUs (AMD EPYC)"}, {"method": "PBE", "program": "VASP 6.6.1", "values": {"volume": 30.47, "a": 6.816, "b": 6.404, "c": 12.569, "β": 117.3}, "minus_measured": {"volume": 0.67, "a": 0.016, "b": 0.064, "c": 0.089, "β": -0.3}, "volume_above_measured_percent": 2.3}, {"method": "PBE", "program": "our DFT code", "values": {"volume": 30.47, "a": 6.816, "b": 6.413, "c": 12.562, "β": 117.38}, "minus_measured": {"volume": 0.67, "a": 0.016, "b": 0.073, "c": 0.082, "β": -0.22}, "volume_above_measured_percent": 2.3, "vCPU_hours": 0.44, "longest_run": "Our DFT code, PBE single point (16 atoms, 24 k-points, spin-polarised): 41 s on 4 vCPUs (AMD EPYC)"}, {"method": "PBEsol", "program": "our DFT code", "values": {"volume": 29.12, "a": 6.715, "b": 6.328, "c": 12.362, "β": 117.52}, "minus_measured": {"volume": -0.68, "a": -0.085, "b": -0.012, "c": -0.118, "β": -0.08}, "volume_above_measured_percent": -2.3, "vCPU_hours": 0.4, "longest_run": "Our DFT code, PBEsol single point (16 atoms, 24 k-points, spin-polarised): 40 s on 4 vCPUs (AMD EPYC)"}, {"method": "PBEsol", "program": "VASP 6.6.1", "values": {"volume": 29.13, "a": 6.708, "b": 6.323, "c": 12.364, "β": 117.29}, "minus_measured": {"volume": -0.67, "a": -0.092, "b": -0.017, "c": -0.116, "β": -0.31}, "volume_above_measured_percent": -2.3}, {"method": "revPBE", "program": "our DFT code", "values": {"volume": 31.86, "a": 6.91, "b": 6.508, "c": 12.759, "β": 117.32}, "minus_measured": {"volume": 2.06, "a": 0.11, "b": 0.168, "c": 0.279, "β": -0.28}, "volume_above_measured_percent": 6.9, "vCPU_hours": 0.58, "longest_run": "Our DFT code, revPBE single point (16 atoms, 24 k-points, spin-polarised): 38 s on 4 vCPUs (AMD EPYC)"}, {"method": "RPBE", "program": "our DFT code", "values": {"volume": 32.08, "a": 6.925, "b": 6.521, "c": 12.79, "β": 117.3}, "minus_measured": {"volume": 2.28, "a": 0.125, "b": 0.181, "c": 0.31, "β": -0.3}, "volume_above_measured_percent": 7.6, "vCPU_hours": 0.41, "longest_run": "Our DFT code, RPBE single point (16 atoms, 24 k-points, spin-polarised): 38 s on 4 vCPUs (AMD EPYC)"}], "GGAs with dispersion forces": [{"method": "BEEF-vdW", "program": "VASP 6.6.1", "values": {"volume": 30.92, "a": 6.871, "b": 6.408, "c": 12.633, "β": 117.22}, "minus_measured": {"volume": 1.12, "a": 0.071, "b": 0.068, "c": 0.153, "β": -0.38}, "volume_above_measured_percent": 3.7}, {"method": "optB86b-vdW", "program": "VASP 6.6.1", "values": {"volume": 29.46, "a": 6.736, "b": 6.339, "c": 12.395, "β": 117.03}, "minus_measured": {"volume": -0.34, "a": -0.064, "b": -0.001, "c": -0.085, "β": -0.57}, "volume_above_measured_percent": -1.1}, {"method": "optB88-vdW", "program": "VASP 6.6.1", "values": {"volume": 29.76, "a": 6.768, "b": 6.341, "c": 12.459, "β": 117.06}, "minus_measured": {"volume": -0.04, "a": -0.032, "b": 0.001, "c": -0.021, "β": -0.54}, "volume_above_measured_percent": -0.1}, {"method": "PBE+D3", "program": "our DFT code", "values": {"volume": 28.11, "a": 6.598, "b": 6.283, "c": 12.143, "β": 116.7}, "minus_measured": {"volume": -1.69, "a": -0.202, "b": -0.057, "c": -0.337, "β": -0.9}, "volume_above_measured_percent": -5.7, "vCPU_hours": 0.39, "longest_run": "Our DFT code, PBE+D3 single point (16 atoms, 24 k-points, spin-polarised): 41 s on 4 vCPUs (AMD EPYC)"}, {"method": "rev-vdW-DF2", "program": "VASP 6.6.1", "values": {"volume": 29.62, "a": 6.761, "b": 6.34, "c": 12.427, "β": 117.16}, "minus_measured": {"volume": -0.18, "a": -0.039, "b": 0.0, "c": -0.053, "β": -0.44}, "volume_above_measured_percent": -0.6}, {"method": "revPBE+D3", "program": "our DFT code", "values": {"volume": 27.31, "a": 6.465, "b": 6.256, "c": 11.949, "β": 115.3}, "minus_measured": {"volume": -2.49, "a": -0.335, "b": -0.084, "c": -0.531, "β": -2.3}, "volume_above_measured_percent": -8.4, "vCPU_hours": 0.45, "longest_run": "Our DFT code, revPBE+D3 single point (16 atoms, 24 k-points, spin-polarised): 43 s on 4 vCPUs (AMD EPYC)"}, {"method": "rVV10", "program": "VASP 6.6.1", "values": {"volume": 30.24, "a": 6.802, "b": 6.379, "c": 12.522, "β": 117.06}, "minus_measured": {"volume": 0.44, "a": 0.002, "b": 0.039, "c": 0.042, "β": -0.54}, "volume_above_measured_percent": 1.5}, {"method": "vdW-DF-cx", "program": "VASP 6.6.1", "values": {"volume": 29.66, "a": 6.743, "b": 6.368, "c": 12.409, "β": 117.04}, "minus_measured": {"volume": -0.14, "a": -0.057, "b": 0.028, "c": -0.071, "β": -0.56}, "volume_above_measured_percent": -0.5}, {"method": "vdW-DF2", "program": "VASP 6.6.1", "values": {"volume": 32.25, "a": 6.997, "b": 6.447, "c": 12.864, "β": 117.23}, "minus_measured": {"volume": 2.45, "a": 0.197, "b": 0.107, "c": 0.384, "β": -0.37}, "volume_above_measured_percent": 8.2}, {"method": "vdW-DF3-opt2", "program": "VASP 6.6.1", "values": {"volume": 29.34, "a": 6.741, "b": 6.323, "c": 12.384, "β": 117.18}, "minus_measured": {"volume": -0.46, "a": -0.059, "b": -0.017, "c": -0.096, "β": -0.42}, "volume_above_measured_percent": -1.5}], "meta-GGAs": [{"method": "LAK", "program": "VASP 6.6.1", "values": {"volume": 30.86, "a": 6.898, "b": 6.353, "c": 12.704, "β": 117.51}, "minus_measured": {"volume": 1.06, "a": 0.098, "b": 0.013, "c": 0.224, "β": -0.09}, "volume_above_measured_percent": 3.5}, {"method": "MS2", "program": "VASP 6.6.1", "values": {"volume": 29.37, "a": 6.779, "b": 6.3, "c": 12.459, "β": 117.99}, "minus_measured": {"volume": -0.43, "a": -0.021, "b": -0.04, "c": -0.021, "β": 0.39}, "volume_above_measured_percent": -1.5}, {"method": "OFR2", "program": "VASP 6.6.1", "values": {"volume": 28.52, "a": 6.697, "b": 6.256, "c": 12.269, "β": 117.41}, "minus_measured": {"volume": -1.28, "a": -0.103, "b": -0.084, "c": -0.211, "β": -0.19}, "volume_above_measured_percent": -4.3}, {"method": "revTPSS", "program": "VASP 6.6.1", "values": {"volume": 29.85, "a": 6.784, "b": 6.361, "c": 12.466, "β": 117.38}, "minus_measured": {"volume": 0.05, "a": -0.016, "b": 0.021, "c": -0.014, "β": -0.22}, "volume_above_measured_percent": 0.2}, {"method": "r²SCAN", "program": "our DFT code", "values": {"volume": 29.83, "a": 6.783, "b": 6.338, "c": 12.471, "β": 117.11}, "minus_measured": {"volume": 0.03, "a": -0.017, "b": -0.002, "c": -0.009, "β": -0.49}, "volume_above_measured_percent": 0.1, "vCPU_hours": 0.47, "longest_run": "Our DFT code, r²SCAN single point (16 atoms, 24 k-points, spin-polarised): 31 s on 4 vCPUs (Intel Xeon)"}, {"method": "r²SCAN", "program": "VASP 6.6.1", "values": {"volume": 29.74, "a": 6.788, "b": 6.325, "c": 12.472, "β": 117.29}, "minus_measured": {"volume": -0.06, "a": -0.012, "b": -0.015, "c": -0.008, "β": -0.31}, "volume_above_measured_percent": -0.2}, {"method": "r²SCAN", "program": "ABINIT 10.8.3", "values": {"volume": 29.93, "a": 6.796, "b": 6.34, "c": 12.493, "β": 117.18}, "minus_measured": {"volume": 0.13, "a": -0.004, "b": 0.0, "c": 0.013, "β": -0.42}, "volume_above_measured_percent": 0.4}, {"method": "r²SCAN+D3", "program": "our DFT code", "values": {"volume": 28.77, "a": 6.694, "b": 6.275, "c": 12.304, "β": 117.04}, "minus_measured": {"volume": -1.03, "a": -0.106, "b": -0.065, "c": -0.176, "β": -0.56}, "volume_above_measured_percent": -3.5, "vCPU_hours": 0.65, "longest_run": "Our DFT code, r²SCAN+D3 single point with band energies (16 atoms, 60 k-points, bands at 49 k-points): 40 s on 16 vCPUs (AMD EPYC)"}, {"method": "r²SCAN+D4", "program": "our DFT code", "values": {"volume": 29.39, "a": 6.746, "b": 6.312, "c": 12.401, "β": 117.06}, "minus_measured": {"volume": -0.41, "a": -0.054, "b": -0.028, "c": -0.079, "β": -0.54}, "volume_above_measured_percent": -1.4, "vCPU_hours": 0.54, "longest_run": "Our DFT code, r²SCAN+D4 single point with band energies (16 atoms, 48 k-points, bands at 65 k-points): 40 s on 16 vCPUs (AMD EPYC)"}, {"method": "r²SCAN+rVV10", "program": "our DFT code", "values": {"volume": 29.17, "a": 6.731, "b": 6.299, "c": 12.37, "β": 117.12}, "minus_measured": {"volume": -0.63, "a": -0.069, "b": -0.041, "c": -0.11, "β": -0.48}, "volume_above_measured_percent": -2.1, "vCPU_hours": 0.38, "longest_run": "Our DFT code, r²SCAN+rVV10 single point (16 atoms, 90 k-points): 42 s on 4 vCPUs (Intel Xeon Platinum 8259CL)"}, {"method": "r²SCAN-L", "program": "VASP 6.6.1", "values": {"volume": 28.98, "a": 6.726, "b": 6.283, "c": 12.327, "β": 117.1}, "minus_measured": {"volume": -0.82, "a": -0.074, "b": -0.057, "c": -0.153, "β": -0.5}, "volume_above_measured_percent": -2.7}, {"method": "SCAN", "program": "VASP 6.6.1", "values": {"volume": 29.28, "a": 6.737, "b": 6.307, "c": 12.409, "β": 117.32}, "minus_measured": {"volume": -0.52, "a": -0.063, "b": -0.033, "c": -0.071, "β": -0.28}, "volume_above_measured_percent": -1.8}], "hybrid functionals": [{"method": "B3LYP", "program": "our DFT code", "values": {"volume": 31.31, "a": 6.924, "b": 6.394, "c": 12.761, "β": 117.53}, "minus_measured": {"volume": 1.51, "a": 0.124, "b": 0.054, "c": 0.281, "β": -0.07}, "volume_above_measured_percent": 5.1, "vCPU_hours": 1.3, "longest_run": "Our DFT code, B3LYP relaxation (16 atoms, 18 k-points, 6 steps): 80 s on 16 vCPUs (Intel Xeon)"}, {"method": "HSE06", "program": "our DFT code", "values": {"volume": 29.81, "a": 6.801, "b": 6.336, "c": 12.493, "β": 117.62}, "minus_measured": {"volume": 0.01, "a": 0.001, "b": -0.004, "c": 0.013, "β": 0.02}, "volume_above_measured_percent": 0.0, "vCPU_hours": 1.1, "longest_run": "Our DFT code, HSE06 relaxation (16 atoms, 18 k-points, 5 steps): 60 s on 16 vCPUs (Intel Xeon)"}, {"method": "HSE06", "program": "VASP 6.6.1", "values": {"volume": 29.88, "a": 6.803, "b": 6.353, "c": 12.476, "β": 117.54}, "minus_measured": {"volume": 0.08, "a": 0.003, "b": 0.013, "c": -0.004, "β": -0.06}, "volume_above_measured_percent": 0.3}, {"method": "HSE06+D3", "program": "our DFT code", "values": {"volume": 26.89, "a": 6.567, "b": 6.152, "c": 12.001, "β": 117.47}, "minus_measured": {"volume": -2.91, "a": -0.233, "b": -0.188, "c": -0.479, "β": -0.13}, "volume_above_measured_percent": -9.8, "vCPU_hours": 1.4, "longest_run": "Our DFT code, HSE06+D3 relaxation (16 atoms, 18 k-points, 7 steps): 2.7 min on 16 vCPUs (AMD EPYC)"}, {"method": "HSEsol", "program": "our DFT code", "values": {"volume": 29.02, "a": 6.733, "b": 6.288, "c": 12.368, "β": 117.52}, "minus_measured": {"volume": -0.78, "a": -0.067, "b": -0.052, "c": -0.112, "β": -0.08}, "volume_above_measured_percent": -2.6, "vCPU_hours": 3.9, "longest_run": "Our DFT code, HSEsol relaxation (16 atoms, 18 k-points, 5 steps): 9.8 min on 16 vCPUs (Intel Xeon)"}, {"method": "PBE0", "program": "our DFT code", "values": {"volume": 29.79, "a": 6.803, "b": 6.329, "c": 12.494, "β": 117.63}, "minus_measured": {"volume": -0.01, "a": 0.003, "b": -0.011, "c": 0.014, "β": 0.03}, "volume_above_measured_percent": -0.1, "vCPU_hours": 1.4, "longest_run": "Our DFT code, PBE0 relaxation (16 atoms, 18 k-points, 5 steps): 53 s on 16 vCPUs (AMD EPYC)"}, {"method": "r²SCAN0", "program": "our DFT code", "values": {"volume": 29.5, "a": 6.786, "b": 6.298, "c": 12.45, "β": 117.49}, "minus_measured": {"volume": -0.3, "a": -0.014, "b": -0.042, "c": -0.03, "β": -0.11}, "volume_above_measured_percent": -1.0, "vCPU_hours": 1.4, "longest_run": "Our DFT code, r²SCAN0 relaxation (16 atoms, 18 k-points, 6 steps): 2.2 min on 16 vCPUs (Intel Xeon)"}, {"method": "r²SCANh", "program": "our DFT code", "values": {"volume": 29.71, "a": 6.793, "b": 6.322, "c": 12.465, "β": 117.38}, "minus_measured": {"volume": -0.09, "a": -0.007, "b": -0.018, "c": -0.015, "β": -0.22}, "volume_above_measured_percent": -0.3, "vCPU_hours": 1.8, "longest_run": "Our DFT code, r²SCANh relaxation (16 atoms, 18 k-points, 7 steps): 3.1 min on 16 vCPUs (Intel Xeon)"}]}}